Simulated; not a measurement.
{"formula": "CdCl2", "space_group": "R-3m", "property": "heat capacity and entropy", "units": {"heat capacity": "J/(K·mol of atoms)", "standard entropy": "J/(K·mol of atoms)"}, "notes": ["A measured heat capacity is at constant pressure, and so tends to lie above one at constant volume. It also includes any share of the spins and of the conduction electrons.", "A measured entropy includes any share of the spins and of the conduction electrons, and what expansion adds, which a value at a fixed volume leaves out.", "The starting structure is a measured one from the Crystallography Open Database, with 3 atoms in the primitive cell.", "A method without structure_from relaxed the crystal itself. Its time sums all of its runs on this crystal, with any search of magnetic orders. A method with structure_from starts from that ground state, whose runs its time leaves out, and so does one with relaxed_again_from, which then relaxes the crystal by its own method. Runs on elements and free atoms, which many crystals share, are mostly left out too. Machines differ, so like runs' times can differ severalfold. K-points are counted before symmetry."], "measured": [{"quantity": "heat capacity", "value": 24.9, "conditions": "at 298 K", "source": "quoted by the CRC Handbook of Chemistry and Physics, 2000"}, {"quantity": "standard entropy", "value": 38.43, "conditions": "at 298 K", "source": "quoted by the CRC Handbook of Chemistry and Physics, 2000"}], "calculated": {"learned potentials": [{"method": "PET-MAD", "program": "the learned potential PET-MAD", "relaxed_again_from": "r²SCAN+rVV10", "calculation": "harmonic phonons in a learned potential", "qualified_as": {"heat capacity": "harmonic, at constant volume, on a structure that the potential relaxed and DFT didn't, at 298 K", "standard entropy": "harmonic, on a structure that the potential relaxed and DFT didn't, at 298 K"}, "notes": ["PET-MAD learned no dispersion forces, so the low modes that move whole layers, chains or molecules are unsure."], "values": {"heat capacity": 23.8, "standard entropy": 38.6}, "minus_measured": {"heat capacity": -1.1, "standard entropy": 0.2}, "vCPU_hours": 0.022, "longest_run": "phonopy, phonon dispersion from given force constants (3 atoms): 2 s on 4 vCPUs (Intel Xeon)"}, {"method": "PET-OMAD", "program": "the learned potential PET-OMAD", "relaxed_again_from": "r²SCAN+rVV10", "calculation": "harmonic phonons in a learned potential", "qualified_as": {"heat capacity": "harmonic, at constant volume, on a structure that the potential relaxed and DFT didn't, at 298 K", "standard entropy": "harmonic, on a structure that the potential relaxed and DFT didn't, at 298 K"}, "notes": ["PET-OMAD learned no dispersion forces, so the low modes that move whole layers, chains or molecules are unsure."], "values": {"heat capacity": 23.8, "standard entropy": 39.8}, "minus_measured": {"heat capacity": -1.1, "standard entropy": 1.4}, "vCPU_hours": 0.018, "longest_run": "phonopy, phonon spectrum and thermal properties from given force constants (3 atoms): 1 s on 4 vCPUs (Intel Xeon)"}, {"method": "PET-OMat", "program": "the learned potential PET-OMat", "relaxed_again_from": "r²SCAN+rVV10", "calculation": "harmonic phonons in a learned potential", "qualified_as": {"heat capacity": "harmonic, at constant volume, on a structure that the potential relaxed and DFT didn't, at 298 K", "standard entropy": "harmonic, on a structure that the potential relaxed and DFT didn't, at 298 K"}, "notes": ["PET-OMat learned no dispersion forces, so the low modes that move whole layers, chains or molecules are unsure."], "values": {"heat capacity": 23.9, "standard entropy": 40.6}, "minus_measured": {"heat capacity": -1.0, "standard entropy": 2.2}, "vCPU_hours": 0.019, "longest_run": "phonopy, phonon dispersion from given force constants (3 atoms): 2 s on 4 vCPUs (Intel Xeon)"}], "GGAs": [{"method": "PBEsol", "program": "dft", "relaxed_again_from": "r²SCAN+rVV10", "calculation": "harmonic phonons", "qualified_as": {"heat capacity": "harmonic, at constant volume, at 298 K, on the crystal relaxed again in that; relaxed again to a c axis 7% longer than its ground state's", "standard entropy": "harmonic, at 298 K, on the crystal relaxed again in that; relaxed again to a c axis 7% longer than its ground state's"}, "values": {"heat capacity": 23.8, "standard entropy": 39.2}, "minus_measured": {"heat capacity": -1.1, "standard entropy": 0.8}, "vCPU_hours": 0.28, "longest_run": "PBEsol DFPT permittivity and Born charges with their ground state (3 atoms, 108 k-points, 144-point k-mesh for the field's response in a reduced basis): 17 s on 4 vCPUs (AMD EPYC)", "notes_on_the_results": {"notes": ["The crystal was first relaxed again in that method, from 24.67 to 26.33 Å³ per atom (with c 7% longer than in r²SCAN+rVV10). That method has no dispersion forces, so the low modes that move whole layers, chains or molecules are unsure.", "In PBEsol the crystal relaxed again to a c axis 7% longer than its ground state's. So a difference from a value for the ground state's structure may be partly the structure's."]}}], "meta-GGAs": [{"method": "r²SCAN+rVV10", "program": "dft", "structure_from": "r²SCAN+rVV10", "calculation": "harmonic phonons", "qualified_as": {"heat capacity": "harmonic, at constant volume, at 298 K", "standard entropy": "harmonic, at 298 K"}, "values": {"heat capacity": 23.7, "standard entropy": 37.6}, "minus_measured": {"heat capacity": -1.2, "standard entropy": -0.8}, "vCPU_hours": 4.0, "longest_run": "r²SCAN+rVV10 single point (6 atoms, 128 k-points): 84 s on 4 vCPUs (AMD EPYC)"}]}}